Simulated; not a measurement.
{"formula": "SnTe", "space_group": "Fm-3m", "property": "formation and cohesive energy", "units": {"formation energy": "eV per atom", "cohesive energy": "eV per atom"}, "notes": ["A measured enthalpy of formation is usually for about 298 K, and from the elements in their standard states. It includes zero-point motion and the heat that the compound and its elements take up from 0 K, which a calculated formation energy leaves out.", "The measured volume is a single paper's, mostly at room temperature, and other papers' can differ from it by 1 or 2%.", "The starting structure is a measured one from the Crystallography Open Database, with 2 atoms in the primitive cell.", "A method without structure_from relaxed the crystal itself. Its time sums all of its runs on this crystal, with any search of magnetic orders. A method with structure_from starts from that ground state, whose runs its time leaves out, and so does one with relaxed_again_from, which then relaxes the crystal by its own method. Runs on elements and free atoms, which many crystals share, are mostly left out too. Machines differ, so like runs' times can differ severalfold. K-points are counted before symmetry."], "measured": [{"quantity": "enthalpy of formation", "value": -0.314, "conditions": "give or take 0.043, at 298 K, by mass spectrometry of the vapour, taken here to be of the form with space group Fm-3m", "source": "Colin and Drowart, WADD Technical Report 60-782, Part XVII, 1964"}, {"quantity": "cohesive energy", "value": 2.96, "conditions": "as an enthalpy, which we made from the first enthalpy of formation above and the elements' measured enthalpies of atomisation at 298 K", "source": "for the elements, Cox et al., CODATA Key Values for Thermodynamics, 1989; Grønvold et al., The Actinide Chalcogenides, 1984, as quoted by Chandrasekharaiah and Margrave, J. Phys. Chem. Ref. Data 23, 499, 1994", "remark": "Vibrations, and the free atoms' spin–orbit coupling, usually put such a value below the cohesive energy that is calculated without them, most of all with light or with heavy elements."}], "calculated": {"learned potentials": [{"method": "MACE-MPA-0 (a learned potential that was trained on PBE), at its own relaxed structure and not DFT's", "program": "UPET 0.3.1; MACE 0.3.16; ASE 3.30", "values": {"formation energy": -0.306}, "minus_measured": {"formation energy": 0.008}, "vCPU_hours": 0.34, "longest_run": "The learned potentials MACE-MPA-0, PET-MAD, PET-OMat and PET-OMATPES, relaxation in each (15 atoms): 37 s on 4 vCPUs (AMD EPYC)", "time_is_shared_with": ["PET-MAD", "PET-OMATPES", "PET-OMat"]}, {"method": "PET-MAD (a learned potential that was trained on r²SCAN), at its own relaxed structure and not DFT's", "program": "UPET 0.3.1; MACE 0.3.16; ASE 3.30", "values": {"formation energy": -0.284}, "minus_measured": {"formation energy": 0.03}, "vCPU_hours": 0.34, "longest_run": "The learned potentials MACE-MPA-0, PET-MAD, PET-OMat and PET-OMATPES, relaxation in each (15 atoms): 37 s on 4 vCPUs (AMD EPYC)", "time_is_shared_with": ["PET-OMATPES", "PET-OMat", "MACE-MPA-0"]}, {"method": "PET-OMat (a learned potential that was trained on PBE), at its own relaxed structure and not DFT's", "program": "UPET 0.3.1; MACE 0.3.16; ASE 3.30", "values": {"formation energy": -0.298}, "minus_measured": {"formation energy": 0.016}, "vCPU_hours": 0.34, "longest_run": "The learned potentials MACE-MPA-0, PET-MAD, PET-OMat and PET-OMATPES, relaxation in each (15 atoms): 37 s on 4 vCPUs (AMD EPYC)", "time_is_shared_with": ["PET-MAD", "PET-OMATPES", "MACE-MPA-0"]}, {"method": "PET-OMATPES (a learned potential that was trained on r²SCAN), at its own relaxed structure and not DFT's", "program": "UPET 0.3.1; MACE 0.3.16; ASE 3.30", "values": {"formation energy": -0.269}, "minus_measured": {"formation energy": 0.045}, "vCPU_hours": 0.34, "longest_run": "The learned potentials MACE-MPA-0, PET-MAD, PET-OMat and PET-OMATPES, relaxation in each (15 atoms): 37 s on 4 vCPUs (AMD EPYC)", "time_is_shared_with": ["PET-MAD", "PET-OMat", "MACE-MPA-0"]}], "the local density approximation": [{"method": "LDA", "program": "our DFT code", "notes": ["Its PAW files were made for PBE, and in tests two programs' LDA formation energies typically differed by 0.01 eV per atom, and by 0.02 in oxides."], "values": {"formation energy": -0.273}, "minus_measured": {"formation energy": 0.041}, "volume_above_measured_percent": -4.1, "vCPU_hours": 0.026, "longest_run": "Our DFT code, LDA single point (2 atoms, 9×9×9 k-mesh): 6 s on 4 vCPUs (Intel Xeon)"}], "GGAs": [{"method": "AM05", "program": "VASP 6.6.1", "values": {"formation energy": -0.278}, "minus_measured": {"formation energy": 0.036}, "volume_above_measured_percent": -1.0}, {"method": "BLYP", "program": "our DFT code", "values": {"formation energy": -0.254}, "minus_measured": {"formation energy": 0.06}, "volume_above_measured_percent": 13.8, "vCPU_hours": 0.02, "longest_run": "Our DFT code, BLYP single point (2 atoms, 5×5×5 k-mesh, spin-polarised): 5 s on 4 vCPUs (Intel Xeon)"}, {"method": "PBE", "program": "VASP 6.6.1", "values": {"formation energy": -0.289}, "minus_measured": {"formation energy": 0.025}, "volume_above_measured_percent": 4.2}, {"method": "PBE", "program": "our DFT code", "values": {"formation energy": -0.288}, "minus_measured": {"formation energy": 0.026}, "volume_above_measured_percent": 4.3, "vCPU_hours": 0.027, "longest_run": "Our DFT code, PBE relaxation (2 atoms, 15×15×15 k-mesh, 4 steps): 13 s on 4 vCPUs (Intel Xeon)"}, {"method": "PBEsol", "program": "our DFT code", "values": {"formation energy": -0.279}, "minus_measured": {"formation energy": 0.035}, "volume_above_measured_percent": -1.7, "vCPU_hours": 0.028, "longest_run": "Our DFT code, PBEsol single point with band energies (2 atoms, 7×7×7 k-mesh, bands at 30 k-points): 6 s on 4 vCPUs (Intel Xeon)"}, {"method": "PBEsol", "program": "VASP 6.6.1", "values": {"formation energy": -0.277}, "minus_measured": {"formation energy": 0.037}, "volume_above_measured_percent": -1.6}, {"method": "revPBE", "program": "our DFT code", "values": {"formation energy": -0.279}, "minus_measured": {"formation energy": 0.035}, "volume_above_measured_percent": 7.0, "vCPU_hours": 0.043, "longest_run": "Our DFT code, revPBE relaxation (2 atoms, 8×8×8 k-mesh, 4 steps): 17 s on 4 vCPUs (Intel Xeon)"}, {"method": "RPBE", "program": "our DFT code", "values": {"formation energy": -0.263}, "minus_measured": {"formation energy": 0.051}, "volume_above_measured_percent": 8.1, "vCPU_hours": 0.06, "longest_run": "Our DFT code, RPBE relaxation (2 atoms, 7×7×7 k-mesh, 4 steps): 15 s on 4 vCPUs (Intel Xeon)"}], "GGAs with dispersion forces": [{"method": "BEEF-vdW", "program": "VASP 6.6.1", "values": {"formation energy": -0.295}, "minus_measured": {"formation energy": 0.019}, "volume_above_measured_percent": 8.0}, {"method": "optB86b-vdW", "program": "VASP 6.6.1", "values": {"formation energy": -0.3}, "minus_measured": {"formation energy": 0.014}, "volume_above_measured_percent": 1.8}, {"method": "optB88-vdW", "program": "VASP 6.6.1", "values": {"formation energy": -0.313}, "minus_measured": {"formation energy": 0.001}, "volume_above_measured_percent": 4.6}, {"method": "PBE+D3", "program": "our DFT code", "values": {"formation energy": -0.29}, "minus_measured": {"formation energy": 0.024}, "volume_above_measured_percent": -0.7, "vCPU_hours": 0.023, "longest_run": "Our DFT code, PBE+D3 single point (2 atoms, 5×5×5 k-mesh, spin-polarised): 4 s on 4 vCPUs (Intel Xeon)"}, {"method": "rev-vdW-DF2", "program": "VASP 6.6.1", "values": {"formation energy": -0.308}, "minus_measured": {"formation energy": 0.006}, "volume_above_measured_percent": 2.7}, {"method": "revPBE+D3", "program": "our DFT code", "values": {"formation energy": -0.282}, "minus_measured": {"formation energy": 0.032}, "volume_above_measured_percent": -2.5, "vCPU_hours": 0.05, "longest_run": "Our DFT code, revPBE+D3 relaxation (2 atoms, 7×7×7 k-mesh, 5 steps): 19 s on 4 vCPUs (Intel Xeon)"}, {"method": "rVV10", "program": "VASP 6.6.1", "values": {"formation energy": -0.31}, "minus_measured": {"formation energy": 0.004}, "volume_above_measured_percent": 7.4}, {"method": "vdW-DF-cx", "program": "VASP 6.6.1", "values": {"formation energy": -0.284}, "minus_measured": {"formation energy": 0.03}, "volume_above_measured_percent": -0.4}, {"method": "vdW-DF2", "program": "VASP 6.6.1", "values": {"formation energy": -0.308}, "minus_measured": {"formation energy": 0.006}, "volume_above_measured_percent": 17.7}, {"method": "vdW-DF3-opt2", "program": "VASP 6.6.1", "values": {"formation energy": -0.301}, "minus_measured": {"formation energy": 0.013}, "volume_above_measured_percent": 1.9}, {"method": "BEEF-vdW, with its ensemble's spread", "program": "VASP 6.6.1", "relaxed_again_from": "r²SCAN+rVV10", "uncertainty_of_the_calculation": {"formation energy": 0.04}, "values": {"formation energy": -0.295}, "minus_measured": {"formation energy": 0.019}}], "meta-GGAs": [{"method": "LAK", "program": "VASP 6.6.1", "values": {"formation energy": -0.152}, "minus_measured": {"formation energy": 0.162}, "volume_above_measured_percent": 10.6}, {"method": "MS2", "program": "VASP 6.6.1", "values": {"formation energy": -0.254}, "minus_measured": {"formation energy": 0.06}, "volume_above_measured_percent": -2.0}, {"method": "OFR2", "program": "VASP 6.6.1", "notes": ["In our tests this functional took one or more elements, which it isn't run on, to energies that seem too low by over 0.1 eV per atom. A compound could do the same."], "values": {"formation energy": -0.279}, "minus_measured": {"formation energy": 0.035}, "volume_above_measured_percent": -1.3}, {"method": "r²SCAN", "program": "our DFT code", "values": {"formation energy": -0.26, "cohesive energy": 3.03}, "minus_measured": {"formation energy": 0.054, "cohesive energy": 0.07}, "volume_above_measured_percent": 2.4, "vCPU_hours": 0.022, "longest_run": "Our DFT code, r²SCAN single point with band energies (2 atoms, 7×7×7 k-mesh, bands at 15 k-points): 8 s on 4 vCPUs (Intel Xeon)"}, {"method": "r²SCAN", "program": "VASP 6.6.1", "values": {"formation energy": -0.27, "cohesive energy": 3.01}, "minus_measured": {"formation energy": 0.044, "cohesive energy": 0.05}, "volume_above_measured_percent": 2.8}, {"method": "r²SCAN", "program": "ABINIT 10.8.3", "values": {"formation energy": -0.27}, "minus_measured": {"formation energy": 0.044}, "volume_above_measured_percent": 2.5}, {"method": "r²SCAN+D3", "program": "our DFT code", "values": {"formation energy": -0.277}, "minus_measured": {"formation energy": 0.037}, "volume_above_measured_percent": 0.3, "vCPU_hours": 0.032, "longest_run": "Our DFT code, r²SCAN+D3 single point (2 atoms, 9×9×9 k-mesh): 8 s on 4 vCPUs (Intel Xeon)"}, {"method": "r²SCAN+D4", "program": "our DFT code", "values": {"formation energy": -0.273}, "minus_measured": {"formation energy": 0.041}, "volume_above_measured_percent": 0.9, "vCPU_hours": 0.043, "longest_run": "Our DFT code, r²SCAN+D4 relaxation (2 atoms, 7×7×7 k-mesh, 4 steps): 23 s on 4 vCPUs (Intel Xeon)"}, {"method": "r²SCAN+rVV10", "program": "our DFT code", "values": {"formation energy": -0.283, "cohesive energy": 3.27}, "minus_measured": {"formation energy": 0.031, "cohesive energy": 0.31}, "volume_above_measured_percent": 0.5, "vCPU_hours": 0.06, "longest_run": "Our DFT code, r²SCAN+rVV10 single point with band energies (2 atoms, 7×7×7 k-mesh, bands at 377 k-points): 21 s on 4 vCPUs (Intel Xeon)"}, {"method": "SCAN", "program": "VASP 6.6.1", "values": {"formation energy": -0.205}, "minus_measured": {"formation energy": 0.109}, "volume_above_measured_percent": 1.1}, {"method": "r²SCAN+rVV10, corrected for spin–orbit coupling", "program": "our DFT code", "structure_from": "r²SCAN+rVV10", "spin_orbit_shift_from": {"formation energy": "r²SCAN+rVV10+SOC in our DFT code", "cohesive energy": "r²SCAN+rVV10+SOC in our DFT code"}, "values": {"formation energy": -0.27}, "minus_measured": {"formation energy": 0.044}, "vCPU_hours": 0.21, "longest_run": "Our DFT code, r²SCAN+rVV10+SOC single point with band energies (2 atoms, 13×13×13 k-mesh, with a search for the band edges over many further k-points): 34 s on 16 vCPUs (Intel Xeon)"}, {"method": "r²SCAN, corrected for spin–orbit coupling", "program": "our DFT code", "structure_from": "r²SCAN", "spin_orbit_shift_from": {"formation energy": "r²SCAN+SOC in our DFT code", "cohesive energy": "r²SCAN+SOC in our DFT code"}, "values": {"formation energy": -0.246}, "minus_measured": {"formation energy": 0.068}, "vCPU_hours": 0.014, "longest_run": "Our DFT code, r²SCAN+SOC single point with band energies (2 atoms, 6×6×6 k-mesh, with a search for the band edges over many further k-points): 9 s on 4 vCPUs (Intel Xeon)"}], "hybrid functionals": [{"method": "B3LYP", "program": "our DFT code", "values": {"formation energy": -0.227}, "minus_measured": {"formation energy": 0.087}, "volume_above_measured_percent": 10.4, "vCPU_hours": 0.35, "longest_run": "Our DFT code, B3LYP relaxation (2 atoms, 5×5×5 k-mesh, 4 steps): 62 s on 16 vCPUs (Intel Xeon)"}, {"method": "HSE06", "program": "our DFT code", "values": {"formation energy": -0.274}, "minus_measured": {"formation energy": 0.04}, "volume_above_measured_percent": 1.7, "vCPU_hours": 0.25, "longest_run": "Our DFT code, r²SCAN single point with band energies (2 atoms, 7×7×7 k-mesh, bands at 73 k-points): 13 s on 4 vCPUs (Intel Xeon)"}, {"method": "HSE06+D3", "program": "our DFT code", "values": {"formation energy": -0.313}, "minus_measured": {"formation energy": 0.001}, "volume_above_measured_percent": -4.0, "vCPU_hours": 0.47, "longest_run": "Our DFT code, HSE06+D3 relaxation (2 atoms, 5×5×5 k-mesh, 4 steps): 58 s on 16 vCPUs (Intel Xeon)"}, {"method": "HSEsol", "program": "our DFT code", "values": {"formation energy": -0.279}, "minus_measured": {"formation energy": 0.035}, "volume_above_measured_percent": -1.7, "vCPU_hours": 1.0, "longest_run": "Our DFT code, HSEsol single point with band energies (2 atoms, 6×6×6 k-mesh, bands at 3 k-points): 1.7 min on 16 vCPUs (Intel Xeon)"}, {"method": "PBE0", "program": "our DFT code", "values": {"formation energy": -0.261}, "minus_measured": {"formation energy": 0.053}, "volume_above_measured_percent": 2.4, "vCPU_hours": 0.23, "longest_run": "Our DFT code, PBE0 single point (2 atoms, 6×6×6 k-mesh): 15 s on 16 vCPUs (Intel Xeon)"}, {"method": "r²SCAN0", "program": "our DFT code", "values": {"formation energy": -0.227}, "minus_measured": {"formation energy": 0.087}, "volume_above_measured_percent": 1.5, "vCPU_hours": 0.21, "longest_run": "Our DFT code, r²SCAN0 single point with band energies (2 atoms, 6×6×6 k-mesh, bands at 3 k-points): 19 s on 16 vCPUs (Intel Xeon)"}, {"method": "r²SCANh", "program": "our DFT code", "values": {"formation energy": -0.249}, "minus_measured": {"formation energy": 0.065}, "volume_above_measured_percent": 2.4, "vCPU_hours": 0.36, "longest_run": "Our DFT code, r²SCANh single point (2 atoms, 6×6×6 k-mesh): 21 s on 16 vCPUs (Intel Xeon)"}, {"method": "HSE06, corrected for spin–orbit coupling", "program": "our DFT code", "structure_from": "HSE06", "spin_orbit_shift_from": {"formation energy": "r²SCAN+SOC in our DFT code"}, "values": {"formation energy": -0.26}, "minus_measured": {"formation energy": 0.054}, "vCPU_hours": 0.3, "longest_run": "Our DFT code, HSE06+SOC single point (2 atoms, 6×6×6 k-mesh): 57 s on 16 vCPUs (Intel Xeon)"}], "the RPA": [{"method": "RPA", "program": "VASP 6.6.1", "structure_from": "r²SCAN+rVV10", "qualified_as": {"formation energy": "from white Sn"}, "uncertainty_of_the_calculation": {"formation energy": 0.03, "cohesive energy": 0.06}, "notes": ["The RPA's orbitals, r²SCAN's and not PBEsol's, were chosen here partly because they matched measured energies and volumes slightly better, in tests that may have included this crystal."], "values": {"formation energy": -0.3, "cohesive energy": 3.05}, "minus_measured": {"formation energy": 0.01, "cohesive energy": 0.09}}], "quantum Monte Carlo and coupled clusters": [{"method": "diffusion Monte Carlo", "program": "QMCPACK 4.4.0; Quantum ESPRESSO 7.5", "structure_from": "r²SCAN", "uncertainty_of_the_calculation": {"cohesive energy": 0.07}, "notes": ["In our tests, compounds of Ga, Ge, In, Sn, Pb and Bi, whose pseudopotentials have the outer d shell in the core, were bound from 0.5 eV too strongly to 1.2 too weakly for each such atom, so the cohesive energy of SnTe may be off by up to 0.60 eV per atom, beyond its error.", "Spin–orbit coupling, which is left out, lowers the free atoms by about 0.28 eV per atom, by measured or calculated levels, so the cohesive energy of SnTe is too high by up to about that much, here and in a functional alike."], "values": {"cohesive energy": 3.12}, "minus_measured": {"cohesive energy": 0.16}}]}, "without_a_value": [{"methods": ["HSE06 in VASP"], "why": "It gave no result. The electrons did not reach self-consistency."}, {"methods": ["revTPSS in VASP"], "why": "Our set-up doesn't run it."}, {"methods": ["r²SCAN-L in VASP"], "why": "Our set-up doesn't run it."}, {"methods": ["AFQMC on cohesion"], "why": "It gave no result. Starting from PBEsol's orbitals, Hartree–Fock gives it a gap of only 1.0 eV on one k-mesh, and this set-up takes the RPA on its orbitals only from a gap of 2 eV."}]}